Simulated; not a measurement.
{"formula": "Ni3S2", "space_group": "R32", "property": "cell", "units": {"volume": "Å³ per atom", "a": "Å", "c": "Å"}, "notes": ["The measured volume is a single paper's, mostly at room temperature, and other papers' can differ from it by 1 or 2%.", "A calculated cell leaves out zero-point and thermal expansion, unless its method names them.", "The starting structure is a measured one from the Crystallography Open Database, with 5 atoms in the primitive cell.", "The ground states with a U are in PBE+U (U = 6.2 eV on Ni).", "Each ground state has the lowest of a few collinear magnetic orders, which needn't be the real crystal's.", "A method without structure_from relaxed the crystal itself. Its time sums all of its runs on this crystal, with any search of magnetic orders. A method with structure_from starts from that ground state, whose runs its time leaves out, and so does one with relaxed_again_from, which then relaxes the crystal by its own method. Runs on elements and free atoms, which many crystals share, are mostly left out too. Machines differ, so like runs' times can differ severalfold. K-points are counted before symmetry."], "measured": [{"quantity": "volume", "value": 13.6, "conditions": "at an unlisted temperature", "source": "Fleet, American Mineralogist 62, 341, 1977; COD 9000564"}, {"quantity": "a", "value": 5.746, "conditions": "at an unlisted temperature", "source": "Fleet, American Mineralogist 62, 341, 1977; COD 9000564"}, {"quantity": "c", "value": 7.135, "conditions": "at an unlisted temperature", "source": "Fleet, American Mineralogist 62, 341, 1977; COD 9000564"}], "calculated": {"learned potentials": [{"method": "MACE-MPA-0 (a learned potential that was trained on PBE), at its own relaxed structure and not DFT's", "program": "UPET 0.3.1; MACE 0.3.16; ASE 3.30", "calculation": "a look by learned potentials", "values": {"volume": 13.42}, "minus_measured": {"volume": -0.18}, "vCPU_hours": 0.51, "longest_run": "The learned potentials MACE-MPA-0, PET-MAD, PET-OMat and PET-OMATPES, relaxation in each (32 atoms): 1.9 min on 4 vCPUs (AMD EPYC)", "time_is_shared_with": ["PET-OMATPES", "PET-OMat"]}, {"method": "PET-OMat (a learned potential that was trained on PBE), at its own relaxed structure and not DFT's", "program": "UPET 0.3.1; MACE 0.3.16; ASE 3.30", "calculation": "a look by learned potentials", "values": {"volume": 13.35}, "minus_measured": {"volume": -0.25}, "vCPU_hours": 0.51, "longest_run": "The learned potentials MACE-MPA-0, PET-MAD, PET-OMat and PET-OMATPES, relaxation in each (32 atoms): 1.9 min on 4 vCPUs (AMD EPYC)", "time_is_shared_with": ["PET-OMATPES", "MACE-MPA-0"]}, {"method": "PET-OMATPES (a learned potential that was trained on r²SCAN), at its own relaxed structure and not DFT's", "program": "UPET 0.3.1; MACE 0.3.16; ASE 3.30", "calculation": "a look by learned potentials", "values": {"volume": 13.1}, "minus_measured": {"volume": -0.5}, "vCPU_hours": 0.51, "longest_run": "The learned potentials MACE-MPA-0, PET-MAD, PET-OMat and PET-OMATPES, relaxation in each (32 atoms): 1.9 min on 4 vCPUs (AMD EPYC)", "time_is_shared_with": ["PET-OMat", "MACE-MPA-0"]}], "the local density approximation": [{"method": "LDA", "program": "our DFT code", "values": {"volume": 12.46, "a": 5.581, "c": 6.931}, "minus_measured": {"volume": -1.14, "a": -0.165, "c": -0.204}, "volume_above_measured_percent": -8.4, "magnetic_order": "none", "vCPU_hours": 0.15, "longest_run": "Our DFT code, LDA relaxation (5 atoms, 686 k-points, 5 steps): 32 s on 4 vCPUs (Intel Xeon)"}], "GGAs": [{"method": "AM05", "program": "VASP 6.6.1", "values": {"volume": 12.81, "a": 5.634, "c": 6.99}, "minus_measured": {"volume": -0.79, "a": -0.112, "c": -0.145}, "volume_above_measured_percent": -5.8, "magnetic_order": "none"}, {"method": "BLYP", "program": "our DFT code", "values": {"volume": 14.45, "a": 5.851, "c": 7.309}, "minus_measured": {"volume": 0.85, "a": 0.105, "c": 0.174}, "volume_above_measured_percent": 6.2, "magnetic_order": "none", "vCPU_hours": 0.16, "longest_run": "Our DFT code, BLYP relaxation (5 atoms, 9×9×9 k-mesh, 6 steps): 45 s on 4 vCPUs (Intel Xeon)"}, {"method": "PBE", "program": "VASP 6.6.1", "values": {"volume": 13.5, "a": 5.73, "c": 7.125}, "minus_measured": {"volume": -0.1, "a": -0.016, "c": -0.01}, "volume_above_measured_percent": -0.7, "magnetic_order": "none"}, {"method": "PBE", "program": "our DFT code", "values": {"volume": 13.49, "a": 5.723, "c": 7.134}, "minus_measured": {"volume": -0.11, "a": -0.023, "c": -0.001}, "volume_above_measured_percent": -0.8, "magnetic_order": "none", "vCPU_hours": 0.15, "longest_run": "Our DFT code, PBE relaxation (5 atoms, 9×9×9 k-mesh, 5 steps): 32 s on 4 vCPUs (Intel Xeon)"}, {"method": "PBEsol", "program": "our DFT code", "values": {"volume": 12.83, "a": 5.633, "c": 7.005}, "minus_measured": {"volume": -0.77, "a": -0.113, "c": -0.13}, "volume_above_measured_percent": -5.6, "magnetic_order": "none", "vCPU_hours": 0.13, "longest_run": "Our DFT code, PBEsol relaxation (5 atoms, 9×9×9 k-mesh, 5 steps): 31 s on 4 vCPUs (Intel Xeon)"}, {"method": "PBEsol", "program": "VASP 6.6.1", "values": {"volume": 12.85, "a": 5.641, "c": 6.995}, "minus_measured": {"volume": -0.75, "a": -0.105, "c": -0.14}, "volume_above_measured_percent": -5.5, "magnetic_order": "none"}, {"method": "revPBE", "program": "our DFT code", "values": {"volume": 13.79, "a": 5.762, "c": 7.193}, "minus_measured": {"volume": 0.19, "a": 0.016, "c": 0.058}, "volume_above_measured_percent": 1.4, "magnetic_order": "none", "vCPU_hours": 0.17, "longest_run": "Our DFT code, revPBE relaxation (5 atoms, 9×9×9 k-mesh, 7 steps): 51 s on 4 vCPUs (Intel Xeon)"}, {"method": "RPBE", "program": "our DFT code", "values": {"volume": 13.91, "a": 5.778, "c": 7.216}, "minus_measured": {"volume": 0.31, "a": 0.032, "c": 0.081}, "volume_above_measured_percent": 2.3, "magnetic_order": "none", "vCPU_hours": 0.16, "longest_run": "Our DFT code, RPBE relaxation (5 atoms, 9×9×9 k-mesh, 7 steps): 51 s on 4 vCPUs (Intel Xeon)"}], "GGAs with dispersion forces": [{"method": "BEEF-vdW", "program": "VASP 6.6.1", "values": {"volume": 13.79, "a": 5.771, "c": 7.172}, "minus_measured": {"volume": 0.19, "a": 0.025, "c": 0.037}, "volume_above_measured_percent": 1.4, "magnetic_order": "none"}, {"method": "optB86b-vdW", "program": "VASP 6.6.1", "values": {"volume": 13.22, "a": 5.697, "c": 7.052}, "minus_measured": {"volume": -0.38, "a": -0.049, "c": -0.083}, "volume_above_measured_percent": -2.8, "magnetic_order": "none"}, {"method": "optB88-vdW", "program": "VASP 6.6.1", "values": {"volume": 13.55, "a": 5.744, "c": 7.112}, "minus_measured": {"volume": -0.05, "a": -0.002, "c": -0.023}, "volume_above_measured_percent": -0.4, "magnetic_order": "none"}, {"method": "PBE+D3", "program": "our DFT code", "caution": "Some of these results are doubtful; see the notes after them.", "values": {"volume": 13.03, "a": 5.661, "c": 7.043}, "minus_measured": {"volume": -0.57, "a": -0.085, "c": -0.092}, "volume_above_measured_percent": -4.2, "magnetic_order": "none", "vCPU_hours": 0.14, "longest_run": "Our DFT code, PBE+D3 relaxation (5 atoms, 9×9×9 k-mesh, 5 steps): 35 s on 4 vCPUs (Intel Xeon)", "notes_on_the_results": {"notes": ["D3's coefficients change steeply with this crystal's size, which may have given it a false cell, energy, modulus or magnetic order."]}}, {"method": "rev-vdW-DF2", "program": "VASP 6.6.1", "values": {"volume": 13.27, "a": 5.703, "c": 7.066}, "minus_measured": {"volume": -0.33, "a": -0.043, "c": -0.069}, "volume_above_measured_percent": -2.5, "magnetic_order": "none"}, {"method": "revPBE+D3", "program": "our DFT code", "caution": "Some of these results are doubtful; see the notes after them.", "values": {"volume": 12.83, "a": 5.637, "c": 6.996}, "minus_measured": {"volume": -0.77, "a": -0.109, "c": -0.139}, "volume_above_measured_percent": -5.6, "magnetic_order": "none", "vCPU_hours": 0.14, "longest_run": "Our DFT code, revPBE+D3 relaxation (5 atoms, 9×9×9 k-mesh, 5 steps): 36 s on 4 vCPUs (Intel Xeon)", "notes_on_the_results": {"notes": ["D3's coefficients change steeply with this crystal's size, which may have given it a false cell, energy, modulus or magnetic order."]}}, {"method": "rVV10", "program": "VASP 6.6.1", "values": {"volume": 13.83, "a": 5.78, "c": 7.172}, "minus_measured": {"volume": 0.23, "a": 0.034, "c": 0.037}, "volume_above_measured_percent": 1.7, "magnetic_order": "none"}, {"method": "vdW-DF-cx", "program": "VASP 6.6.1", "values": {"volume": 13.0, "a": 5.667, "c": 7.01}, "minus_measured": {"volume": -0.6, "a": -0.079, "c": -0.125}, "volume_above_measured_percent": -4.5, "magnetic_order": "none"}, {"method": "vdW-DF2", "program": "VASP 6.6.1", "values": {"volume": 14.98, "a": 5.936, "c": 7.366}, "minus_measured": {"volume": 1.38, "a": 0.19, "c": 0.231}, "volume_above_measured_percent": 10.2, "magnetic_order": "none"}, {"method": "vdW-DF3-opt2", "program": "VASP 6.6.1", "values": {"volume": 13.21, "a": 5.694, "c": 7.054}, "minus_measured": {"volume": -0.39, "a": -0.052, "c": -0.081}, "volume_above_measured_percent": -2.9, "magnetic_order": "none"}], "meta-GGAs": [{"method": "LAK", "program": "VASP 6.6.1", "values": {"volume": 13.97, "a": 5.788, "c": 7.223}, "minus_measured": {"volume": 0.37, "a": 0.042, "c": 0.088}, "volume_above_measured_percent": 2.7, "magnetic_order": "none"}, {"method": "MS2", "program": "VASP 6.6.1", "notes": ["The ground state's runs didn't search the filling of the open d or f shell, so a state of lower energy, perhaps with a gap, may have been missed.", "In our tests on magnetic metals, MS2's runs in VASP on one structure settled in states up to 0.17 eV per atom apart."], "values": {"volume": 13.11, "a": 5.695, "c": 7}, "minus_measured": {"volume": -0.49, "a": -0.051, "c": -0.135}, "volume_above_measured_percent": -3.6, "magnetic_order": "antiferromagnetic"}, {"method": "OFR2", "program": "VASP 6.6.1", "values": {"volume": 13.0, "a": 5.668, "c": 7.01}, "minus_measured": {"volume": -0.6, "a": -0.078, "c": -0.125}, "volume_above_measured_percent": -4.4, "magnetic_order": "none"}, {"method": "revTPSS", "program": "VASP 6.6.1", "values": {"volume": 12.91, "a": 5.671, "c": 6.953}, "minus_measured": {"volume": -0.69, "a": -0.075, "c": -0.182}, "volume_above_measured_percent": -5.1, "magnetic_order": "none"}, {"method": "r²SCAN", "program": "our DFT code", "values": {"volume": 13.13, "a": 5.676, "c": 7.059}, "minus_measured": {"volume": -0.47, "a": -0.07, "c": -0.076}, "volume_above_measured_percent": -3.5, "magnetic_order": "none", "vCPU_hours": 0.16, "longest_run": "Our DFT code, r²SCAN relaxation (5 atoms, 9×9×9 k-mesh, 5 steps): 49 s on 4 vCPUs (AMD EPYC)"}, {"method": "r²SCAN", "program": "VASP 6.6.1", "values": {"volume": 13.13, "a": 5.682, "c": 7.045}, "minus_measured": {"volume": -0.47, "a": -0.064, "c": -0.09}, "volume_above_measured_percent": -3.5, "magnetic_order": "none"}, {"method": "r²SCAN", "program": "ABINIT 10.8.3", "values": {"volume": 13.2, "a": 5.69, "c": 7.059}, "minus_measured": {"volume": -0.4, "a": -0.056, "c": -0.076}, "volume_above_measured_percent": -3.0, "magnetic_order": "none"}, {"method": "r²SCAN+D3", "program": "our DFT code", "values": {"volume": 12.93, "a": 5.648, "c": 7.02}, "minus_measured": {"volume": -0.67, "a": -0.098, "c": -0.115}, "volume_above_measured_percent": -4.9, "magnetic_order": "none", "vCPU_hours": 0.22, "longest_run": "Our DFT code, r²SCAN+D3 single point (5 atoms, 500 k-points, spin-polarised, light settings): 52 s on 4 vCPUs (Intel Xeon)"}, {"method": "r²SCAN+D4", "program": "our DFT code", "values": {"volume": 13.01, "a": 5.658, "c": 7.038}, "minus_measured": {"volume": -0.59, "a": -0.088, "c": -0.097}, "volume_above_measured_percent": -4.4, "magnetic_order": "none", "vCPU_hours": 0.23, "longest_run": "Our DFT code, r²SCAN+D4 single point (5 atoms, 500 k-points, spin-polarised, light settings): 56 s on 4 vCPUs (Intel Xeon)"}, {"method": "r²SCAN+rVV10", "program": "our DFT code", "values": {"volume": 12.98, "a": 5.657, "c": 7.024}, "minus_measured": {"volume": -0.62, "a": -0.089, "c": -0.111}, "volume_above_measured_percent": -4.6, "magnetic_order": "none", "vCPU_hours": 0.24, "longest_run": "Our DFT code, r²SCAN+rVV10 single point (5 atoms, 500 k-points, spin-polarised, light settings): 57 s on 4 vCPUs (Intel Xeon)"}, {"method": "r²SCAN-L", "program": "VASP 6.6.1", "values": {"volume": 13.41, "a": 5.719, "c": 7.102}, "minus_measured": {"volume": -0.19, "a": -0.027, "c": -0.033}, "volume_above_measured_percent": -1.4, "magnetic_order": "none"}], "functionals with a Hubbard U": [{"method": "PBE+U", "program": "our DFT code", "values": {"volume": 16.14}, "minus_measured": {"volume": 2.54}, "volume_above_measured_percent": 18.7, "magnetic_order": "ferrimagnetic", "vCPU_hours": 12, "longest_run": "Our DFT code, PBE+U relaxation (5 atoms, 490 k-points, spin-polarised, 11 steps): 12 min on 16 vCPUs (Intel Xeon)", "notes_on_the_results": {"notes": ["Its relaxed structure has space group C2, to within 0.1 Å.", "Its ground state is ferrimagnetic by opposed spins, unequal in size or number, on sites that are all alike in the starting structure."]}}], "hybrid functionals": [{"method": "B3LYP", "program": "our DFT code", "values": {"volume": 13.94, "a": 5.787, "c": 7.208}, "minus_measured": {"volume": 0.34, "a": 0.041, "c": 0.073}, "volume_above_measured_percent": 2.5, "magnetic_order": "none", "vCPU_hours": 1.5, "longest_run": "Our DFT code, B3LYP relaxation (5 atoms, 6×6×6 k-mesh, 6 steps): 81 s on 16 vCPUs (AMD EPYC)"}, {"method": "HSE06", "program": "our DFT code", "values": {"volume": 13.08, "a": 5.674, "c": 7.035}, "minus_measured": {"volume": -0.52, "a": -0.072, "c": -0.1}, "volume_above_measured_percent": -3.9, "magnetic_order": "none", "vCPU_hours": 2.7, "longest_run": "Our DFT code, HSE06 single point (5 atoms, 6×6×6 k-mesh, spin-polarised): 1.8 min on 16 vCPUs (Intel Xeon)"}, {"method": "HSE06+D3", "program": "our DFT code", "caution": "Some of these results are doubtful; see the notes after them.", "values": {"volume": 12.54, "a": 5.602, "c": 6.922}, "minus_measured": {"volume": -1.06, "a": -0.144, "c": -0.213}, "volume_above_measured_percent": -7.8, "magnetic_order": "none", "vCPU_hours": 4.6, "longest_run": "Our DFT code, HSE06+D3 single point (5 atoms, 6×6×6 k-mesh, spin-polarised): 4.0 min on 16 vCPUs (AMD EPYC)", "notes_on_the_results": {"notes": ["D3's coefficients change steeply with this crystal's size, which may have given it a false cell, energy, modulus or magnetic order."]}}, {"method": "HSEsol", "program": "our DFT code", "values": {"volume": 12.63, "a": 5.613, "c": 6.944}, "minus_measured": {"volume": -0.97, "a": -0.133, "c": -0.191}, "volume_above_measured_percent": -7.1, "magnetic_order": "none", "vCPU_hours": 2.4, "longest_run": "Our DFT code, HSEsol single point (5 atoms, 6×6×6 k-mesh, spin-polarised): 2.9 min on 16 vCPUs (Intel Xeon)"}, {"method": "PBE0", "program": "our DFT code", "values": {"volume": 13.07, "a": 5.671, "c": 7.04}, "minus_measured": {"volume": -0.53, "a": -0.075, "c": -0.095}, "volume_above_measured_percent": -3.9, "magnetic_order": "none", "vCPU_hours": 2.1, "longest_run": "Our DFT code, PBE0 single point (5 atoms, 6×6×6 k-mesh, spin-polarised): 2.6 min on 16 vCPUs (Intel Xeon)"}, {"method": "r²SCAN0", "program": "our DFT code", "values": {"volume": 15.49, "a": 6.003, "c": 7.445}, "minus_measured": {"volume": 1.89, "a": 0.257, "c": 0.31}, "volume_above_measured_percent": 13.9, "magnetic_order": "ferromagnetic", "vCPU_hours": 7.5, "longest_run": "Our DFT code, r²SCAN0 relaxation (5 atoms, 6×6×6 k-mesh, spin-polarised, 11 steps): 14 min on 16 vCPUs (AMD EPYC)"}, {"method": "r²SCANh", "program": "our DFT code", "values": {"volume": 12.99, "a": 5.667, "c": 7.007}, "minus_measured": {"volume": -0.61, "a": -0.079, "c": -0.128}, "volume_above_measured_percent": -4.5, "magnetic_order": "none", "vCPU_hours": 2.1, "longest_run": "Our DFT code, r²SCANh single point (5 atoms, 6×6×6 k-mesh, spin-polarised): 2.3 min on 16 vCPUs (Intel Xeon)"}]}, "without_a_value": [{"methods": ["SCAN in VASP"], "why": "Our set-up doesn't run it."}]}